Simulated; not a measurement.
{"formula": "InSb2Se4Br", "space_group": "C2/m", "property": "cell", "units": {"volume": "Å³ per atom", "a": "Å", "b": "Å", "c": "Å", "β": "degrees"}, "notes": ["The measured volume is a single paper's, mostly at room temperature, and other papers' can differ from it by 1 or 2%.", "A calculated cell leaves out zero-point and thermal expansion, unless its method names them.", "The starting structure is a measured one from the Crystallography Open Database, with 16 atoms in the primitive cell.", "The measured cell has been carried to the calculated one's setting, which needn't be its paper's.", "A method without structure_from relaxed the crystal itself. Its time sums all of its runs on this crystal, with any search of magnetic orders. A method with structure_from starts from that ground state, whose runs its time leaves out, and so does one with relaxed_again_from, which then relaxes the crystal by its own method. Runs on elements and free atoms, which many crystals share, are mostly left out too. Machines differ, so like runs' times can differ severalfold. K-points are counted before symmetry."], "caution": "Some of these results are doubtful; see the notes after them.", "measured": [{"quantity": "volume", "value": 27.35, "conditions": "at an unlisted temperature", "source": "Wang and Hwu, Chemistry of Materials, 2007; COD 4001461"}, {"quantity": "a", "value": 20.772, "conditions": "at an unlisted temperature", "source": "Wang and Hwu, Chemistry of Materials, 2007; COD 4001461"}, {"quantity": "b", "value": 4.002, "conditions": "at an unlisted temperature", "source": "Wang and Hwu, Chemistry of Materials, 2007; COD 4001461"}, {"quantity": "c", "value": 11.939, "conditions": "at an unlisted temperature", "source": "Wang and Hwu, Chemistry of Materials, 2007; COD 4001461"}, {"quantity": "β", "value": 118.14, "conditions": "at an unlisted temperature", "source": "Wang and Hwu, Chemistry of Materials, 2007; COD 4001461"}], "calculated": {"the local density approximation": [{"method": "LDA", "program": "our DFT code", "values": {"volume": 25.92, "a": 20.435, "b": 3.969, "c": 11.656, "β": 118.65}, "minus_measured": {"volume": -1.43, "a": -0.337, "b": -0.033, "c": -0.283, "β": 0.51}, "volume_above_measured_percent": -5.2, "vCPU_hours": 0.34, "longest_run": "Our DFT code, LDA relaxation (16 atoms, 24 k-points, 9 steps): 74 s on 4 vCPUs (Intel Xeon)"}], "GGAs": [{"method": "AM05", "program": "VASP 6.6.1", "values": {"volume": 27.94, "a": 21.163, "b": 4.003, "c": 12.22, "β": 120.28}, "minus_measured": {"volume": 0.59, "a": 0.391, "b": 0.001, "c": 0.281, "β": 2.14}, "volume_above_measured_percent": 2.1}, {"method": "BLYP", "program": "our DFT code", "caution": "Some of these results are doubtful; see the notes after them.", "values": {"volume": 52.03}, "minus_measured": {"volume": 24.68}, "volume_above_measured_percent": 90.2, "vCPU_hours": 0.61, "longest_run": "Our DFT code, BLYP relaxation (16 atoms, 24 k-points, 30 steps): 5.4 min on 4 vCPUs (Intel Xeon)"}, {"method": "PBE", "program": "VASP 6.6.1", "values": {"volume": 29.64, "a": 21.594, "b": 4.062, "c": 12.548, "β": 120.48}, "minus_measured": {"volume": 2.29, "a": 0.822, "b": 0.06, "c": 0.609, "β": 2.34}, "volume_above_measured_percent": 8.4}, {"method": "PBE", "program": "our DFT code", "values": {"volume": 29.65, "a": 21.611, "b": 4.061, "c": 12.548, "β": 120.5}, "minus_measured": {"volume": 2.3, "a": 0.839, "b": 0.059, "c": 0.609, "β": 2.36}, "volume_above_measured_percent": 8.4, "vCPU_hours": 0.24, "longest_run": "Our DFT code, PBE single point with band energies (16 atoms, 24 k-points, bands at 33 k-points): 48 s on 4 vCPUs (Intel Xeon)"}, {"method": "PBEsol", "program": "our DFT code", "values": {"volume": 26.95, "a": 20.761, "b": 3.998, "c": 11.887, "β": 119.09}, "minus_measured": {"volume": -0.4, "a": -0.011, "b": -0.004, "c": -0.052, "β": 0.95}, "volume_above_measured_percent": -1.5, "vCPU_hours": 0.32, "longest_run": "Our DFT code, PBEsol relaxation (16 atoms, 24 k-points, 10 steps): 66 s on 4 vCPUs (Intel Xeon)"}, {"method": "PBEsol", "program": "VASP 6.6.1", "values": {"volume": 26.92, "a": 20.74, "b": 3.999, "c": 11.878, "β": 119.02}, "minus_measured": {"volume": -0.43, "a": -0.032, "b": -0.003, "c": -0.061, "β": 0.88}, "volume_above_measured_percent": -1.6}, {"method": "revPBE", "program": "our DFT code", "caution": "Some of these results are doubtful; see the notes after them.", "values": {"volume": 43.12}, "minus_measured": {"volume": 15.77}, "volume_above_measured_percent": 57.7, "vCPU_hours": 0.74, "longest_run": "Our DFT code, revPBE relaxation (16 atoms, 24 k-points, 22 steps): 3.6 min on 4 vCPUs (Intel Xeon)"}, {"method": "RPBE", "program": "our DFT code", "caution": "Some of these results are doubtful; see the notes after them.", "values": {"volume": 41.95}, "minus_measured": {"volume": 14.6}, "volume_above_measured_percent": 53.4, "vCPU_hours": 0.63, "longest_run": "Our DFT code, RPBE relaxation (16 atoms, 24 k-points, 22 steps): 3.5 min on 4 vCPUs (Intel Xeon)"}], "GGAs with dispersion forces": [{"method": "BEEF-vdW", "program": "VASP 6.6.1", "values": {"volume": 30.36, "a": 21.682, "b": 4.092, "c": 12.594, "β": 119.62}, "minus_measured": {"volume": 3.01, "a": 0.91, "b": 0.09, "c": 0.655, "β": 1.48}, "volume_above_measured_percent": 11.0}, {"method": "optB86b-vdW", "program": "VASP 6.6.1", "values": {"volume": 27.63, "a": 20.876, "b": 4.033, "c": 11.97, "β": 118.66}, "minus_measured": {"volume": 0.28, "a": 0.104, "b": 0.031, "c": 0.031, "β": 0.52}, "volume_above_measured_percent": 1.0}, {"method": "optB88-vdW", "program": "VASP 6.6.1", "values": {"volume": 28.36, "a": 21.047, "b": 4.066, "c": 12.081, "β": 118.62}, "minus_measured": {"volume": 1.01, "a": 0.275, "b": 0.064, "c": 0.142, "β": 0.48}, "volume_above_measured_percent": 3.7}, {"method": "PBE+D3", "program": "our DFT code", "values": {"volume": 27.03, "a": 20.692, "b": 4.011, "c": 11.851, "β": 118.46}, "minus_measured": {"volume": -0.32, "a": -0.08, "b": 0.009, "c": -0.088, "β": 0.32}, "volume_above_measured_percent": -1.2, "vCPU_hours": 0.34, "longest_run": "Our DFT code, PBE+D3 relaxation (16 atoms, 24 k-points, 9 steps): 62 s on 4 vCPUs (Intel Xeon)"}, {"method": "rev-vdW-DF2", "program": "VASP 6.6.1", "values": {"volume": 27.74, "a": 20.898, "b": 4.04, "c": 11.982, "β": 118.66}, "minus_measured": {"volume": 0.39, "a": 0.126, "b": 0.038, "c": 0.043, "β": 0.52}, "volume_above_measured_percent": 1.4}, {"method": "revPBE+D3", "program": "our DFT code", "values": {"volume": 26.35, "a": 20.481, "b": 3.986, "c": 11.707, "β": 118.09}, "minus_measured": {"volume": -1.0, "a": -0.291, "b": -0.016, "c": -0.232, "β": -0.05}, "volume_above_measured_percent": -3.7, "vCPU_hours": 0.27, "longest_run": "Our DFT code, revPBE+D3 relaxation (16 atoms, 24 k-points, 9 steps): 65 s on 4 vCPUs (Intel Xeon)"}, {"method": "rVV10", "program": "VASP 6.6.1", "values": {"volume": 28.89, "a": 21.115, "b": 4.111, "c": 12.091, "β": 118.25}, "minus_measured": {"volume": 1.54, "a": 0.343, "b": 0.109, "c": 0.152, "β": 0.11}, "volume_above_measured_percent": 5.6}, {"method": "vdW-DF-cx", "program": "VASP 6.6.1", "values": {"volume": 27.05, "a": 20.733, "b": 4.008, "c": 11.869, "β": 118.65}, "minus_measured": {"volume": -0.3, "a": -0.039, "b": 0.006, "c": -0.07, "β": 0.51}, "volume_above_measured_percent": -1.1}, {"method": "vdW-DF2", "program": "VASP 6.6.1", "values": {"volume": 31.96, "a": 21.891, "b": 4.218, "c": 12.591, "β": 118.41}, "minus_measured": {"volume": 4.61, "a": 1.119, "b": 0.216, "c": 0.652, "β": 0.27}, "volume_above_measured_percent": 16.9}, {"method": "vdW-DF3-opt2", "program": "VASP 6.6.1", "values": {"volume": 27.49, "a": 20.828, "b": 4.033, "c": 11.928, "β": 118.6}, "minus_measured": {"volume": 0.14, "a": 0.056, "b": 0.031, "c": -0.011, "β": 0.46}, "volume_above_measured_percent": 0.5}], "meta-GGAs": [{"method": "LAK", "program": "VASP 6.6.1", "values": {"volume": 30.6, "a": 21.763, "b": 4.089, "c": 12.514, "β": 118.44}, "minus_measured": {"volume": 3.25, "a": 0.991, "b": 0.087, "c": 0.575, "β": 0.3}, "volume_above_measured_percent": 11.9}, {"method": "MS2", "program": "VASP 6.6.1", "values": {"volume": 27.97, "a": 21.16, "b": 4.01, "c": 12.164, "β": 119.86}, "minus_measured": {"volume": 0.62, "a": 0.388, "b": 0.008, "c": 0.225, "β": 1.72}, "volume_above_measured_percent": 2.3}, {"method": "revTPSS", "program": "VASP 6.6.1", "values": {"volume": 27.91, "a": 21.072, "b": 4.007, "c": 12.15, "β": 119.46}, "minus_measured": {"volume": 0.56, "a": 0.3, "b": 0.005, "c": 0.211, "β": 1.32}, "volume_above_measured_percent": 2.1}, {"method": "r²SCAN", "program": "our DFT code", "values": {"volume": 28.83, "a": 21.327, "b": 4.02, "c": 12.341, "β": 119.34}, "minus_measured": {"volume": 1.48, "a": 0.555, "b": 0.018, "c": 0.402, "β": 1.2}, "volume_above_measured_percent": 5.4, "vCPU_hours": 0.38, "longest_run": "Our DFT code, r²SCAN single point (16 atoms, 24 k-points, spin-polarised): 49 s on 4 vCPUs (Intel Xeon)"}, {"method": "r²SCAN", "program": "VASP 6.6.1", "values": {"volume": 28.79, "a": 21.308, "b": 4.022, "c": 12.336, "β": 119.38}, "minus_measured": {"volume": 1.44, "a": 0.536, "b": 0.02, "c": 0.397, "β": 1.24}, "volume_above_measured_percent": 5.3}, {"method": "r²SCAN", "program": "ABINIT 10.8.3", "values": {"volume": 28.78, "a": 21.316, "b": 4.022, "c": 12.337, "β": 119.43}, "minus_measured": {"volume": 1.43, "a": 0.544, "b": 0.02, "c": 0.398, "β": 1.29}, "volume_above_measured_percent": 5.3}, {"method": "r²SCAN+D3", "program": "our DFT code", "values": {"volume": 27.71, "a": 20.915, "b": 4.003, "c": 12.062, "β": 118.57}, "minus_measured": {"volume": 0.36, "a": 0.143, "b": 0.001, "c": 0.123, "β": 0.43}, "volume_above_measured_percent": 1.3, "vCPU_hours": 0.33, "longest_run": "Our DFT code, r²SCAN+D3 single point (16 atoms, 24 k-points, spin-polarised): 51 s on 4 vCPUs (Intel Xeon)"}, {"method": "r²SCAN+D4", "program": "our DFT code", "values": {"volume": 27.96, "a": 21.003, "b": 4.008, "c": 12.122, "β": 118.72}, "minus_measured": {"volume": 0.61, "a": 0.231, "b": 0.006, "c": 0.183, "β": 0.58}, "volume_above_measured_percent": 2.3, "vCPU_hours": 0.32, "longest_run": "Our DFT code, r²SCAN+D4 single point (16 atoms, 24 k-points, spin-polarised): 20 s on 4 vCPUs (AMD EPYC)"}, {"method": "r²SCAN+rVV10", "program": "our DFT code", "values": {"volume": 27.71, "a": 20.929, "b": 4.005, "c": 12.056, "β": 118.65}, "minus_measured": {"volume": 0.36, "a": 0.157, "b": 0.003, "c": 0.117, "β": 0.51}, "volume_above_measured_percent": 1.3, "vCPU_hours": 0.42, "longest_run": "Our DFT code, r²SCAN+rVV10 relaxation (16 atoms, 81 k-points, 6 steps): 46 s on 16 vCPUs (Intel Xeon)"}, {"method": "SCAN", "program": "VASP 6.6.1", "values": {"volume": 28.23, "a": 21.079, "b": 4.021, "c": 12.174, "β": 118.9}, "minus_measured": {"volume": 0.88, "a": 0.307, "b": 0.019, "c": 0.235, "β": 0.76}, "volume_above_measured_percent": 3.2}], "hybrid functionals": [{"method": "B3LYP", "program": "our DFT code", "caution": "Some of these results are doubtful; see the notes after them.", "values": {"volume": 35.95, "a": 23.758, "b": 4.076, "c": 14.81, "β": 126.67}, "minus_measured": {"volume": 8.6, "a": 2.986, "b": 0.074, "c": 2.871, "β": 8.53}, "volume_above_measured_percent": 31.5, "vCPU_hours": 2.9, "longest_run": "Our DFT code, B3LYP relaxation (16 atoms, 15 k-points, 15 steps): 6.4 min on 16 vCPUs (Intel Xeon)"}, {"method": "HSE06", "program": "our DFT code", "values": {"volume": 29.03, "a": 21.498, "b": 4.008, "c": 12.514, "β": 120.49}, "minus_measured": {"volume": 1.68, "a": 0.726, "b": 0.006, "c": 0.575, "β": 2.35}, "volume_above_measured_percent": 6.2, "vCPU_hours": 1.8, "longest_run": "Our DFT code, HSE06 single point with band energies (16 atoms, 48 k-points, bands at 4 k-points): 91 s on 32 vCPUs (AMD EPYC)"}, {"method": "HSE06", "program": "VASP 6.6.1", "values": {"volume": 28.48, "a": 21.27, "b": 4.005, "c": 12.303, "β": 119.61}, "minus_measured": {"volume": 1.13, "a": 0.498, "b": 0.003, "c": 0.364, "β": 1.47}, "volume_above_measured_percent": 4.1}, {"method": "HSE06+D3", "program": "our DFT code", "values": {"volume": 26.07, "a": 20.433, "b": 3.955, "c": 11.713, "β": 118.2}, "minus_measured": {"volume": -1.28, "a": -0.339, "b": -0.047, "c": -0.226, "β": 0.06}, "volume_above_measured_percent": -4.7, "vCPU_hours": 1.4, "longest_run": "Our DFT code, HSE06+D3 relaxation (16 atoms, 15 k-points, 8 steps): 99 s on 16 vCPUs (Intel Xeon)"}, {"method": "HSEsol", "program": "our DFT code", "values": {"volume": 27.12, "a": 20.863, "b": 3.974, "c": 12.003, "β": 119.3}, "minus_measured": {"volume": -0.23, "a": 0.091, "b": -0.028, "c": 0.064, "β": 1.16}, "volume_above_measured_percent": -0.8, "vCPU_hours": 44, "longest_run": "Our DFT code, HSEsol single point with band energies (16 atoms, 48 k-points, bands at 5 k-points): 76 min on 32 vCPUs (Intel Xeon)"}, {"method": "PBE0", "program": "our DFT code", "values": {"volume": 29.04, "a": 21.501, "b": 4.004, "c": 12.511, "β": 120.38}, "minus_measured": {"volume": 1.69, "a": 0.729, "b": 0.002, "c": 0.572, "β": 2.24}, "volume_above_measured_percent": 6.2, "vCPU_hours": 1.4, "longest_run": "Our DFT code, PBE0 relaxation (16 atoms, 15 k-points, 8 steps): 87 s on 16 vCPUs (AMD EPYC)"}, {"method": "r²SCAN0", "program": "our DFT code", "values": {"volume": 28.59, "a": 21.326, "b": 3.988, "c": 12.354, "β": 119.43}, "minus_measured": {"volume": 1.24, "a": 0.554, "b": -0.014, "c": 0.415, "β": 1.29}, "volume_above_measured_percent": 4.5, "vCPU_hours": 1.6, "longest_run": "Our DFT code, r²SCAN0 relaxation (16 atoms, 15 k-points, 7 steps): 82 s on 16 vCPUs (AMD EPYC)"}, {"method": "r²SCANh", "program": "our DFT code", "values": {"volume": 28.71, "a": 21.317, "b": 4.009, "c": 12.347, "β": 119.45}, "minus_measured": {"volume": 1.36, "a": 0.545, "b": 0.007, "c": 0.408, "β": 1.31}, "volume_above_measured_percent": 5.0, "vCPU_hours": 1.3, "longest_run": "Our DFT code, r²SCANh relaxation (16 atoms, 15 k-points, 7 steps): 88 s on 16 vCPUs (Intel Xeon)"}]}, "without_a_value": [{"methods": ["r²SCAN-L in VASP"], "why": "Our set-up doesn't run it."}, {"methods": ["OFR2 in VASP"], "why": "Our set-up doesn't run it."}], "notes_on_the_results": {"notes_on_several_methods": [{"methods": ["BLYP", "revPBE", "RPBE", "B3LYP"], "note": "Its relaxation moved far from the starting structure, so its bonding may differ from the real crystal's."}, {"methods": ["BLYP", "revPBE", "RPBE", "B3LYP"], "note": "Its layers, chains or molecules are all but unbound in this functional, so its volume probably depends on where the relaxation stopped."}]}}